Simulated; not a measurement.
{"formula": "CuGaSe2", "space_group": "I-42d", "property": "cell", "units": {"volume": "Å³ per atom", "a": "Å", "c": "Å"}, "notes": ["The measured volume is a single paper's, mostly at room temperature, and other papers' can differ from it by 1 or 2%.", "A calculated cell leaves out zero-point and thermal expansion, unless its method names them.", "The starting structure is a measured one from the Crystallography Open Database, with 8 atoms in the primitive cell.", "A method without structure_from relaxed the crystal itself. Its time sums all of its runs on this crystal, with any search of magnetic orders. A method with structure_from starts from that ground state, whose runs its time leaves out, and so does one with relaxed_again_from, which then relaxes the crystal by its own method. Runs on elements and free atoms, which many crystals share, are mostly left out too. Machines differ, so like runs' times can differ severalfold. K-points are counted before symmetry."], "measured": [{"quantity": "volume", "value": 21.76, "conditions": "at 293 K", "source": "Souilah et al., Journal of Solid State Chemistry, 2010; COD 1563485"}, {"quantity": "a", "value": 5.619, "conditions": "at 293 K", "source": "Souilah et al., Journal of Solid State Chemistry, 2010; COD 1563485"}, {"quantity": "c", "value": 11.026, "conditions": "at 293 K", "source": "Souilah et al., Journal of Solid State Chemistry, 2010; COD 1563485"}], "calculated": {"the local density approximation": [{"method": "LDA", "program": "our DFT code", "values": {"volume": 20.78, "a": 5.508, "c": 10.959}, "minus_measured": {"volume": -0.98, "a": -0.111, "c": -0.067}, "volume_above_measured_percent": -4.5, "vCPU_hours": 0.11, "longest_run": "Our DFT code, LDA relaxation (8 atoms, 147 k-points, 5 steps): 29 s on 4 vCPUs (Intel Xeon)"}], "GGAs": [{"method": "AM05", "program": "VASP 6.6.1", "values": {"volume": 21.64, "a": 5.585, "c": 11.099}, "minus_measured": {"volume": -0.12, "a": -0.034, "c": 0.073}, "volume_above_measured_percent": -0.5}, {"method": "BLYP", "program": "our DFT code", "values": {"volume": 24.17, "a": 5.797, "c": 11.508}, "minus_measured": {"volume": 2.41, "a": 0.178, "c": 0.482}, "volume_above_measured_percent": 11.1, "vCPU_hours": 0.49, "longest_run": "Our DFT code, BLYP single point with band energies (8 atoms, 245 k-points, bands at 338 k-points): 55 s on 16 vCPUs (Intel Xeon)"}, {"method": "PBE", "program": "VASP 6.6.1", "values": {"volume": 22.7, "a": 5.678, "c": 11.265}, "minus_measured": {"volume": 0.94, "a": 0.059, "c": 0.239}, "volume_above_measured_percent": 4.3}, {"method": "PBE", "program": "our DFT code", "values": {"volume": 22.64, "a": 5.672, "c": 11.26}, "minus_measured": {"volume": 0.88, "a": 0.053, "c": 0.234}, "volume_above_measured_percent": 4.1, "vCPU_hours": 0.29, "longest_run": "Our DFT code, PBE single point (8 atoms, 75 k-points, spin-polarised): 37 s on 4 vCPUs (Intel Xeon)"}, {"method": "PBEsol", "program": "our DFT code", "values": {"volume": 21.47, "a": 5.57, "c": 11.073}, "minus_measured": {"volume": -0.29, "a": -0.049, "c": 0.047}, "volume_above_measured_percent": -1.3, "vCPU_hours": 0.14, "longest_run": "Our DFT code, PBEsol relaxation (8 atoms, 245 k-points, 5 steps): 40 s on 4 vCPUs (Intel Xeon)"}, {"method": "PBEsol", "program": "VASP 6.6.1", "values": {"volume": 21.52, "a": 5.574, "c": 11.081}, "minus_measured": {"volume": -0.24, "a": -0.045, "c": 0.055}, "volume_above_measured_percent": -1.1}, {"method": "revPBE", "program": "our DFT code", "values": {"volume": 23.26, "a": 5.725, "c": 11.355}, "minus_measured": {"volume": 1.5, "a": 0.106, "c": 0.329}, "volume_above_measured_percent": 6.9, "vCPU_hours": 0.42, "longest_run": "Our DFT code, revPBE relaxation (8 atoms, 5×5×5 k-mesh, 5 steps): 69 s on 4 vCPUs (Intel Xeon)"}, {"method": "RPBE", "program": "our DFT code", "values": {"volume": 23.51, "a": 5.746, "c": 11.392}, "minus_measured": {"volume": 1.75, "a": 0.127, "c": 0.366}, "volume_above_measured_percent": 8.0, "vCPU_hours": 0.27, "longest_run": "Our DFT code, RPBE single point (8 atoms, 200 k-points, spin-polarised, light settings): 30 s on 4 vCPUs (Intel Xeon)"}, {"method": "PBEsol, at 300 K with vibrations, on the crystal relaxed again in that", "program": "Our DFT code; the learned potential PET-OMAD; the learned potential PET-MAD; the learned potential PET-OMat", "relaxed_again_from": "r²SCAN", "calculation": "quasi-harmonic phonons", "notes": ["Learned potentials only chose its wavevectors and screened its stability."], "values": {"volume": 21.67}, "details": {"volume": "and 21.47 without them"}, "minus_measured": {"volume": -0.09}, "vCPU_hours": 36, "longest_run": "Our DFT code, PBEsol single point (32 atoms, 50 k-points, 535 eV cutoff): 3.0 min on 16 vCPUs (Intel Xeon)"}], "GGAs with dispersion forces": [{"method": "BEEF-vdW", "program": "VASP 6.6.1", "values": {"volume": 23.3, "a": 5.733, "c": 11.342}, "minus_measured": {"volume": 1.54, "a": 0.114, "c": 0.316}, "volume_above_measured_percent": 7.1}, {"method": "optB86b-vdW", "program": "VASP 6.6.1", "values": {"volume": 22.19, "a": 5.635, "c": 11.179}, "minus_measured": {"volume": 0.43, "a": 0.016, "c": 0.153}, "volume_above_measured_percent": 2.0}, {"method": "optB88-vdW", "program": "VASP 6.6.1", "values": {"volume": 22.67, "a": 5.677, "c": 11.255}, "minus_measured": {"volume": 0.91, "a": 0.058, "c": 0.229}, "volume_above_measured_percent": 4.2}, {"method": "PBE+D3", "program": "our DFT code", "values": {"volume": 21.72, "a": 5.595, "c": 11.104}, "minus_measured": {"volume": -0.04, "a": -0.024, "c": 0.078}, "volume_above_measured_percent": -0.2, "vCPU_hours": 0.12, "longest_run": "Our DFT code, PBE+D3 single point (8 atoms, 75 k-points, spin-polarised): 28 s on 4 vCPUs (Intel Xeon)"}, {"method": "rev-vdW-DF2", "program": "VASP 6.6.1", "values": {"volume": 22.31, "a": 5.645, "c": 11.199}, "minus_measured": {"volume": 0.55, "a": 0.026, "c": 0.173}, "volume_above_measured_percent": 2.5}, {"method": "revPBE+D3", "program": "our DFT code", "values": {"volume": 21.4, "a": 5.57, "c": 11.036}, "minus_measured": {"volume": -0.36, "a": -0.049, "c": 0.01}, "volume_above_measured_percent": -1.7, "vCPU_hours": 0.14, "longest_run": "Our DFT code, revPBE+D3 relaxation (8 atoms, 5×5×5 k-mesh, 5 steps): 31 s on 4 vCPUs (Intel Xeon)"}, {"method": "rVV10", "program": "VASP 6.6.1", "values": {"volume": 23.15, "a": 5.714, "c": 11.343}, "minus_measured": {"volume": 1.39, "a": 0.095, "c": 0.317}, "volume_above_measured_percent": 6.4}, {"method": "vdW-DF-cx", "program": "VASP 6.6.1", "values": {"volume": 21.84, "a": 5.604, "c": 11.123}, "minus_measured": {"volume": 0.08, "a": -0.015, "c": 0.097}, "volume_above_measured_percent": 0.4}, {"method": "vdW-DF2", "program": "VASP 6.6.1", "values": {"volume": 25.07, "a": 5.869, "c": 11.643}, "minus_measured": {"volume": 3.31, "a": 0.25, "c": 0.617}, "volume_above_measured_percent": 15.2}, {"method": "vdW-DF3-opt2", "program": "VASP 6.6.1", "values": {"volume": 22.17, "a": 5.633, "c": 11.178}, "minus_measured": {"volume": 0.41, "a": 0.014, "c": 0.152}, "volume_above_measured_percent": 1.9}], "meta-GGAs": [{"method": "LAK", "program": "VASP 6.6.1", "values": {"volume": 22.99, "a": 5.717, "c": 11.252}, "minus_measured": {"volume": 1.23, "a": 0.098, "c": 0.226}, "volume_above_measured_percent": 5.7}, {"method": "MS2", "program": "VASP 6.6.1", "values": {"volume": 21.67, "a": 5.592, "c": 11.088}, "minus_measured": {"volume": -0.09, "a": -0.027, "c": 0.062}, "volume_above_measured_percent": -0.4}, {"method": "OFR2", "program": "VASP 6.6.1", "values": {"volume": 21.44, "a": 5.571, "c": 11.054}, "minus_measured": {"volume": -0.32, "a": -0.048, "c": 0.028}, "volume_above_measured_percent": -1.5}, {"method": "revTPSS", "program": "VASP 6.6.1", "values": {"volume": 21.85, "a": 5.608, "c": 11.12}, "minus_measured": {"volume": 0.09, "a": -0.011, "c": 0.094}, "volume_above_measured_percent": 0.4}, {"method": "r²SCAN", "program": "our DFT code", "values": {"volume": 21.81, "a": 5.608, "c": 11.097}, "minus_measured": {"volume": 0.05, "a": -0.011, "c": 0.071}, "volume_above_measured_percent": 0.3, "vCPU_hours": 0.2, "longest_run": "Our DFT code, r²SCAN single point with band energies (8 atoms, 147 k-points, bands at 90 k-points): 72 s on 4 vCPUs (Intel Xeon)"}, {"method": "r²SCAN", "program": "VASP 6.6.1", "values": {"volume": 21.8, "a": 5.606, "c": 11.099}, "minus_measured": {"volume": 0.04, "a": -0.013, "c": 0.073}, "volume_above_measured_percent": 0.2}, {"method": "r²SCAN", "program": "ABINIT 10.8.3", "values": {"volume": 21.83, "a": 5.609, "c": 11.099}, "minus_measured": {"volume": 0.07, "a": -0.01, "c": 0.073}, "volume_above_measured_percent": 0.3}, {"method": "r²SCAN+D3", "program": "our DFT code", "values": {"volume": 21.45, "a": 5.577, "c": 11.036}, "minus_measured": {"volume": -0.31, "a": -0.042, "c": 0.01}, "volume_above_measured_percent": -1.4, "vCPU_hours": 0.18, "longest_run": "Our DFT code, r²SCAN+D3 single point with band energies (8 atoms, 147 k-points, bands at 90 k-points): 60 s on 4 vCPUs (Intel Xeon)"}, {"method": "r²SCAN+D4", "program": "our DFT code", "values": {"volume": 21.53, "a": 5.584, "c": 11.045}, "minus_measured": {"volume": -0.23, "a": -0.035, "c": 0.019}, "volume_above_measured_percent": -1.1, "vCPU_hours": 0.14, "longest_run": "Our DFT code, r²SCAN+D4 relaxation (8 atoms, 5×5×5 k-mesh, 4 steps): 31 s on 4 vCPUs (Intel Xeon)"}, {"method": "r²SCAN+rVV10", "program": "our DFT code", "values": {"volume": 21.52, "a": 5.583, "c": 11.045}, "minus_measured": {"volume": -0.24, "a": -0.036, "c": 0.019}, "volume_above_measured_percent": -1.1, "vCPU_hours": 0.27, "longest_run": "Our DFT code, r²SCAN+rVV10 relaxation (8 atoms, 5×5×5 k-mesh, 4 steps): 2.1 min on 4 vCPUs (Intel Xeon)"}, {"method": "r²SCAN-L", "program": "VASP 6.6.1", "values": {"volume": 22.12, "a": 5.635, "c": 11.147}, "minus_measured": {"volume": 0.36, "a": 0.016, "c": 0.121}, "volume_above_measured_percent": 1.7}, {"method": "SCAN", "program": "VASP 6.6.1", "values": {"volume": 21.69, "a": 5.593, "c": 11.096}, "minus_measured": {"volume": -0.07, "a": -0.026, "c": 0.07}, "volume_above_measured_percent": -0.3}, {"method": "r²SCAN, at 300 K with vibrations", "program": "Our DFT code; the learned potential PET-OMAD; the learned potential PET-MAD; the learned potential PET-OMat", "structure_from": "r²SCAN", "calculation": "quasi-harmonic phonons", "notes": ["Learned potentials only chose its wavevectors and screened its stability."], "values": {"volume": 22.04}, "details": {"volume": "and 21.81 without them"}, "minus_measured": {"volume": 0.28}, "vCPU_hours": 117, "longest_run": "Our DFT code, r²SCAN single point (32 atoms, 96 k-points): 11 min on 16 vCPUs (Intel Xeon)"}], "hybrid functionals": [{"method": "B3LYP", "program": "our DFT code", "values": {"volume": 23.3, "a": 5.746, "c": 11.294}, "minus_measured": {"volume": 1.54, "a": 0.127, "c": 0.268}, "volume_above_measured_percent": 7.1, "vCPU_hours": 5.0, "longest_run": "Our DFT code, B3LYP relaxation (8 atoms, 128 k-points, 5 steps): 5.1 min on 16 vCPUs (AMD EPYC)"}, {"method": "HSE06", "program": "our DFT code", "values": {"volume": 22.16, "a": 5.648, "c": 11.113}, "minus_measured": {"volume": 0.4, "a": 0.029, "c": 0.087}, "volume_above_measured_percent": 1.8, "vCPU_hours": 2.0, "longest_run": "Our DFT code, HSE06 relaxation (8 atoms, 75 k-points, 4 steps): 1.8 min on 16 vCPUs (Intel Xeon)"}, {"method": "HSE06+D3", "program": "our DFT code", "values": {"volume": 21.18, "a": 5.561, "c": 10.958}, "minus_measured": {"volume": -0.58, "a": -0.058, "c": -0.068}, "volume_above_measured_percent": -2.7, "vCPU_hours": 3.4, "longest_run": "Our DFT code, HSE06+D3 single point (8 atoms, 75 k-points, spin-polarised): 3.1 min on 16 vCPUs (Intel Xeon)"}, {"method": "HSEsol", "program": "our DFT code", "values": {"volume": 21.37, "a": 5.576, "c": 10.998}, "minus_measured": {"volume": -0.39, "a": -0.043, "c": -0.028}, "volume_above_measured_percent": -1.8, "vCPU_hours": 3.1, "longest_run": "Our DFT code, HSEsol relaxation (8 atoms, 75 k-points, 4 steps): 4.2 min on 16 vCPUs (Intel Xeon)"}, {"method": "PBE0", "program": "our DFT code", "values": {"volume": 22.11, "a": 5.644, "c": 11.102}, "minus_measured": {"volume": 0.35, "a": 0.025, "c": 0.076}, "volume_above_measured_percent": 1.6, "vCPU_hours": 2.1, "longest_run": "Our DFT code, PBE0 relaxation (8 atoms, 75 k-points, 4 steps): 1.9 min on 16 vCPUs (Intel Xeon)"}, {"method": "r²SCAN0", "program": "our DFT code", "values": {"volume": 21.72, "a": 5.613, "c": 11.03}, "minus_measured": {"volume": -0.04, "a": -0.006, "c": 0.004}, "volume_above_measured_percent": -0.2, "vCPU_hours": 6.2, "longest_run": "Our DFT code, r²SCAN0 single point (8 atoms, 75 k-points, spin-polarised): 11 min on 16 vCPUs (Intel Xeon)"}, {"method": "r²SCANh", "program": "our DFT code", "values": {"volume": 21.75, "a": 5.608, "c": 11.066}, "minus_measured": {"volume": -0.01, "a": -0.011, "c": 0.04}, "volume_above_measured_percent": 0.0, "vCPU_hours": 3.7, "longest_run": "Our DFT code, r²SCANh single point (8 atoms, 75 k-points, spin-polarised): 4.7 min on 16 vCPUs (Intel Xeon)"}], "quantum Monte Carlo and coupled clusters": [{"method": "AFQMC", "program": "Our DFT code; VASP 6.6.1", "structure_from": "r²SCAN", "calculation": "AFQMC on the volume", "qualified_as": {"volume": "in a supercell of 8 atoms, carried to the infinite crystal by the RPA"}, "uncertainty_of_the_calculation": {"volume": 0.44}, "notes": ["Our DFT code calculated the energy by auxiliary-field quantum Monte Carlo (AFQMC) at 19.74, 21.81 and 24.11 Å³ per atom, in a supercell of 8 atoms at one k-point, with a basis made from PBEsol's orbitals. VASP carried it to the infinite crystal by the random-phase approximation (RPA) on Hartree–Fock orbitals. The cell's shape changes as it does under a slight pressure in r²SCAN. At each volume, r²SCAN relaxed the atoms."], "values": {"volume": 21.58}, "minus_measured": {"volume": -0.18}}]}}